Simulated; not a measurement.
{"formula": "B6P", "space_group": "R-3m", "property": "stiffness", "units": {"bulk modulus": "GPa", "isotropic shear modulus": "GPa", "isotropic Young's modulus": "GPa", "hardness": "GPa"}, "notes": ["Crystals usually soften as they warm, so a modulus that is measured at room temperature tends to lie below the true one at 0 K.", "A hardness depends on the load, and on the sample's defects and grain size.", "The starting structure is a calculated one from the Materials Project, with 14 atoms in the primitive cell.", "A method without structure_from relaxed the crystal itself. Its time sums all of its runs on this crystal, with any search of magnetic orders. A method with structure_from starts from that ground state, whose runs its time leaves out, and so does one with relaxed_again_from, which then relaxes the crystal by its own method. Runs on elements and free atoms, which many crystals share, are mostly left out too. Machines differ, so like runs' times can differ severalfold. K-points are counted before symmetry."], "measured": [{"quantity": "bulk modulus", "value": 192, "conditions": "give or take 11, at 300 K, by x-ray diffraction under pressure, on a powder", "source": "Solozhenko et al., arXiv:1612.05384, 2016"}, {"quantity": "isotropic shear modulus", "value": 205, "conditions": "taking Poisson's ratio as 0.11, by nanoindentation, on a polycrystal", "source": "Solozhenko and Bushlya, arXiv:1901.06272, 2019"}, {"quantity": "isotropic Young's modulus", "value": 454, "conditions": "by nanoindentation, on a fine-grained polycrystal", "source": "Solozhenko and Bushlya, arXiv:1901.06272, 2019"}, {"quantity": "hardness", "value": 35, "conditions": "a Vickers hardness, under 3 N, by microindentation, on a fine-grained polycrystal", "source": "Solozhenko and Bushlya, arXiv:1901.06272, 2019"}], "calculated": {"hybrid functionals": [{"method": "B3LYP", "program": "dft", "structure_from": "B3LYP", "calculation": "small strains in a hybrid", "notes": ["The DFT code strained the relaxed crystal in B3LYP. Its stresses are corrected for a coarse k-mesh by runs of r²SCAN."], "values": {"bulk modulus": 202, "isotropic shear modulus": 206, "isotropic Young's modulus": 461}, "minus_measured": {"bulk modulus": 10, "isotropic shear modulus": 1, "isotropic Young's modulus": 7}, "vCPU_hours": 0.32, "longest_run": "B3LYP relaxation in a fixed cell for the elastic constants (14 atoms, 50 k-points, 3 steps): 12 s on 16 vCPUs (AMD EPYC)"}, {"method": "HSE06", "program": "dft", "structure_from": "HSE06", "calculation": "small strains in HSE06", "notes": ["The DFT code strained the relaxed crystal in HSE06. Its stresses are corrected for a coarse k-mesh by runs of r²SCAN."], "values": {"bulk modulus": 212, "isotropic shear modulus": 205, "isotropic Young's modulus": 464}, "minus_measured": {"bulk modulus": 20, "isotropic shear modulus": 0, "isotropic Young's modulus": 10}, "vCPU_hours": 0.23, "longest_run": "HSE06 relaxation in a fixed cell for the elastic constants (14 atoms, 50 k-points, 2 steps): 7 s on 16 vCPUs (AMD EPYC)"}, {"method": "HSE06+D3", "program": "dft", "structure_from": "HSE06+D3", "calculation": "small strains in HSE06", "notes": ["The DFT code strained the relaxed crystal in HSE06+D3. Its stresses are corrected for a coarse k-mesh by runs of r²SCAN+rVV10."], "values": {"bulk modulus": 219, "isotropic shear modulus": 210, "isotropic Young's modulus": 477}, "minus_measured": {"bulk modulus": 27, "isotropic shear modulus": 5, "isotropic Young's modulus": 23}, "vCPU_hours": 0.36, "longest_run": "HSE06+D3 relaxation in a fixed cell for the elastic constants (14 atoms, 50 k-points, 3 steps): 16 s on 16 vCPUs (Intel Xeon)"}, {"method": "HSEsol", "program": "dft", "structure_from": "HSEsol", "calculation": "small strains in a hybrid", "notes": ["The DFT code strained the relaxed crystal in HSEsol. Its stresses are corrected for a coarse k-mesh by runs of r²SCAN."], "values": {"bulk modulus": 216, "isotropic shear modulus": 205, "isotropic Young's modulus": 467}, "minus_measured": {"bulk modulus": 24, "isotropic shear modulus": 0, "isotropic Young's modulus": 13}, "vCPU_hours": 0.97, "longest_run": "HSEsol relaxation in a fixed cell for the elastic constants (14 atoms, 50 k-points, 3 steps): 73 s on 16 vCPUs (Intel Xeon)"}, {"method": "PBE0", "program": "dft", "structure_from": "PBE0", "calculation": "small strains in a hybrid", "notes": ["The DFT code strained the relaxed crystal in PBE0. Its stresses are corrected for a coarse k-mesh by runs of r²SCAN."], "values": {"bulk modulus": 213, "isotropic shear modulus": 205, "isotropic Young's modulus": 466}, "minus_measured": {"bulk modulus": 21, "isotropic shear modulus": 0, "isotropic Young's modulus": 12}, "vCPU_hours": 0.27, "longest_run": "PBE0 relaxation in a fixed cell for the elastic constants (14 atoms, 50 k-points, 2 steps): 8 s on 16 vCPUs (AMD EPYC)"}, {"method": "r²SCAN0", "program": "dft", "structure_from": "r²SCAN0", "calculation": "small strains in a hybrid", "notes": ["The DFT code strained the relaxed crystal in r²SCAN0. Its stresses are corrected for a coarse k-mesh by runs of r²SCAN."], "values": {"bulk modulus": 216, "isotropic shear modulus": 213, "isotropic Young's modulus": 480}, "minus_measured": {"bulk modulus": 24, "isotropic shear modulus": 8, "isotropic Young's modulus": 26}, "vCPU_hours": 0.29, "longest_run": "r²SCAN relaxation in a fixed cell for the elastic constants (14 atoms, 175 k-points, 4 steps): 13 s on 16 vCPUs (Intel Xeon)"}, {"method": "r²SCANh", "program": "dft", "structure_from": "r²SCANh", "calculation": "small strains in a hybrid", "notes": ["The DFT code strained the relaxed crystal in r²SCANh. Its stresses are corrected for a coarse k-mesh by runs of r²SCAN."], "values": {"bulk modulus": 211, "isotropic shear modulus": 207, "isotropic Young's modulus": 468}, "minus_measured": {"bulk modulus": 19, "isotropic shear modulus": 2, "isotropic Young's modulus": 14}, "vCPU_hours": 0.27, "longest_run": "r²SCAN relaxation in a fixed cell for the elastic constants (14 atoms, 175 k-points, 5 steps): 8 s on 16 vCPUs (AMD EPYC)"}]}}